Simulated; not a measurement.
{"formula": "V2C", "space_group": "Pbcn", "property": "cell", "units": {"volume": "Å³ per atom", "a": "Å", "b": "Å", "c": "Å"}, "notes": ["The measured volume is a single paper's, mostly at room temperature, and other papers' can differ from it by 1 or 2%.", "A calculated cell leaves out zero-point and thermal expansion, unless its method names them.", "The starting structure is a measured one from the Crystallography Open Database, with 12 atoms in the primitive cell.", "A method without structure_from relaxed the crystal itself. Its time sums all of its runs on this crystal, with any search of magnetic orders. A method with structure_from starts from that ground state, whose runs its time leaves out, and so does one with relaxed_again_from, which then relaxes the crystal by its own method. Runs on elements and free atoms, which many crystals share, are mostly left out too. Machines differ, so like runs' times can differ severalfold. K-points are counted before symmetry."], "measured": [{"quantity": "volume", "value": 10.99, "conditions": "at an unlisted temperature", "source": "Dopovidi Akademii Nauk Ukrains'koi RSR, Seriya A: Fiziko-Matematichni Ta Tekhnichni Nauki 41, 387, 1979; COD 1533881"}, {"quantity": "a", "value": 4.567, "conditions": "at an unlisted temperature", "source": "Dopovidi Akademii Nauk Ukrains'koi RSR, Seriya A: Fiziko-Matematichni Ta Tekhnichni Nauki 41, 387, 1979; COD 1533881"}, {"quantity": "b", "value": 5.744, "conditions": "at an unlisted temperature", "source": "Dopovidi Akademii Nauk Ukrains'koi RSR, Seriya A: Fiziko-Matematichni Ta Tekhnichni Nauki 41, 387, 1979; COD 1533881"}, {"quantity": "c", "value": 5.026, "conditions": "at an unlisted temperature", "source": "Dopovidi Akademii Nauk Ukrains'koi RSR, Seriya A: Fiziko-Matematichni Ta Tekhnichni Nauki 41, 387, 1979; COD 1533881"}], "calculated": {"the local density approximation": [{"method": "LDA", "program": "our DFT code", "values": {"volume": 10.37, "a": 4.468, "b": 5.633, "c": 4.944}, "minus_measured": {"volume": -0.62, "a": -0.099, "b": -0.111, "c": -0.082}, "volume_above_measured_percent": -5.6, "vCPU_hours": 0.27, "longest_run": "Our DFT code, LDA single point (12 atoms, 280 k-points, spin-polarised, light settings): 37 s on 4 vCPUs (AMD EPYC)"}], "GGAs": [{"method": "AM05", "program": "VASP 6.6.1", "values": {"volume": 10.58, "a": 4.508, "b": 5.665, "c": 4.974}, "minus_measured": {"volume": -0.41, "a": -0.059, "b": -0.079, "c": -0.052}, "volume_above_measured_percent": -3.7}, {"method": "BLYP", "program": "our DFT code", "values": {"volume": 11.28, "a": 4.571, "b": 5.817, "c": 5.091}, "minus_measured": {"volume": 0.29, "a": 0.004, "b": 0.073, "c": 0.065}, "volume_above_measured_percent": 2.7, "vCPU_hours": 0.3, "longest_run": "Our DFT code, BLYP single point (12 atoms, 240 k-points, spin-polarised, light settings): 38 s on 4 vCPUs (AMD EPYC)"}, {"method": "PBE", "program": "our DFT code", "values": {"volume": 10.92, "a": 4.547, "b": 5.73, "c": 5.029}, "minus_measured": {"volume": -0.07, "a": -0.02, "b": -0.014, "c": 0.003}, "volume_above_measured_percent": -0.6, "vCPU_hours": 0.2, "longest_run": "Our DFT code, PBE single point (12 atoms, 240 k-points, spin-polarised, light settings): 27 s on 4 vCPUs (AMD EPYC)"}, {"method": "PBEsol", "program": "our DFT code", "values": {"volume": 10.61, "a": 4.506, "b": 5.674, "c": 4.981}, "minus_measured": {"volume": -0.38, "a": -0.061, "b": -0.07, "c": -0.045}, "volume_above_measured_percent": -3.4, "vCPU_hours": 0.25, "longest_run": "Our DFT code, PBEsol single point (12 atoms, 252 k-points, spin-polarised, light settings): 32 s on 4 vCPUs (AMD EPYC)"}, {"method": "revPBE", "program": "our DFT code", "values": {"volume": 11.07, "a": 4.568, "b": 5.756, "c": 5.051}, "minus_measured": {"volume": 0.08, "a": 0.001, "b": 0.012, "c": 0.025}, "volume_above_measured_percent": 0.7, "vCPU_hours": 0.21, "longest_run": "Our DFT code, revPBE single point (12 atoms, 240 k-points, spin-polarised, light settings): 20 s on 4 vCPUs (AMD EPYC)"}, {"method": "RPBE", "program": "our DFT code", "values": {"volume": 11.12, "a": 4.576, "b": 5.765, "c": 5.059}, "minus_measured": {"volume": 0.13, "a": 0.009, "b": 0.021, "c": 0.033}, "volume_above_measured_percent": 1.2, "vCPU_hours": 0.22, "longest_run": "Our DFT code, RPBE single point (12 atoms, 240 k-points, spin-polarised, light settings): 18 s on 4 vCPUs (AMD EPYC)"}], "GGAs with dispersion forces": [{"method": "BEEF-vdW", "program": "VASP 6.6.1", "values": {"volume": 10.94, "a": 4.545, "b": 5.746, "c": 5.027}, "minus_measured": {"volume": -0.05, "a": -0.022, "b": 0.002, "c": 0.001}, "volume_above_measured_percent": -0.4}, {"method": "optB86b-vdW", "program": "VASP 6.6.1", "values": {"volume": 10.78, "a": 4.519, "b": 5.717, "c": 5.006}, "minus_measured": {"volume": -0.21, "a": -0.048, "b": -0.027, "c": -0.02}, "volume_above_measured_percent": -1.9}, {"method": "optB88-vdW", "program": "VASP 6.6.1", "values": {"volume": 10.9, "a": 4.527, "b": 5.747, "c": 5.028}, "minus_measured": {"volume": -0.09, "a": -0.04, "b": 0.003, "c": 0.002}, "volume_above_measured_percent": -0.8}, {"method": "PBE+D3", "program": "our DFT code", "values": {"volume": 10.58, "a": 4.494, "b": 5.679, "c": 4.974}, "minus_measured": {"volume": -0.41, "a": -0.073, "b": -0.065, "c": -0.052}, "volume_above_measured_percent": -3.7, "vCPU_hours": 0.21, "longest_run": "Our DFT code, PBE+D3 single point (12 atoms, 252 k-points, spin-polarised, light settings): 34 s on 4 vCPUs (AMD EPYC)"}, {"method": "rev-vdW-DF2", "program": "VASP 6.6.1", "values": {"volume": 10.79, "a": 4.52, "b": 5.719, "c": 5.009}, "minus_measured": {"volume": -0.2, "a": -0.047, "b": -0.025, "c": -0.017}, "volume_above_measured_percent": -1.8}, {"method": "revPBE+D3", "program": "our DFT code", "values": {"volume": 10.4, "a": 4.466, "b": 5.653, "c": 4.945}, "minus_measured": {"volume": -0.59, "a": -0.101, "b": -0.091, "c": -0.081}, "volume_above_measured_percent": -5.3, "vCPU_hours": 0.22, "longest_run": "Our DFT code, revPBE+D3 single point (12 atoms, 280 k-points, spin-polarised, light settings): 33 s on 4 vCPUs (AMD EPYC)"}, {"method": "rVV10", "program": "VASP 6.6.1", "values": {"volume": 11.08, "a": 4.559, "b": 5.775, "c": 5.049}, "minus_measured": {"volume": 0.09, "a": -0.008, "b": 0.031, "c": 0.023}, "volume_above_measured_percent": 0.8}, {"method": "vdW-DF-cx", "program": "VASP 6.6.1", "values": {"volume": 10.68, "a": 4.508, "b": 5.698, "c": 4.991}, "minus_measured": {"volume": -0.31, "a": -0.059, "b": -0.046, "c": -0.035}, "volume_above_measured_percent": -2.7}, {"method": "vdW-DF2", "program": "VASP 6.6.1", "values": {"volume": 11.47, "a": 4.592, "b": 5.864, "c": 5.112}, "minus_measured": {"volume": 0.48, "a": 0.025, "b": 0.12, "c": 0.086}, "volume_above_measured_percent": 4.4}, {"method": "vdW-DF3-opt2", "program": "VASP 6.6.1", "values": {"volume": 10.76, "a": 4.516, "b": 5.713, "c": 5.003}, "minus_measured": {"volume": -0.23, "a": -0.051, "b": -0.031, "c": -0.023}, "volume_above_measured_percent": -2.1}], "meta-GGAs": [{"method": "LAK", "program": "VASP 6.6.1", "values": {"volume": 11.04, "a": 4.548, "b": 5.785, "c": 5.034}, "minus_measured": {"volume": 0.05, "a": -0.019, "b": 0.041, "c": 0.008}, "volume_above_measured_percent": 0.5}, {"method": "MS2", "program": "VASP 6.6.1", "values": {"volume": 10.73, "a": 4.502, "b": 5.735, "c": 4.988}, "minus_measured": {"volume": -0.26, "a": -0.065, "b": -0.009, "c": -0.038}, "volume_above_measured_percent": -2.3}, {"method": "OFR2", "program": "VASP 6.6.1", "values": {"volume": 10.74, "a": 4.504, "b": 5.731, "c": 4.994}, "minus_measured": {"volume": -0.25, "a": -0.063, "b": -0.013, "c": -0.032}, "volume_above_measured_percent": -2.2}, {"method": "revTPSS", "program": "VASP 6.6.1", "values": {"volume": 10.73, "a": 4.518, "b": 5.708, "c": 4.992}, "minus_measured": {"volume": -0.26, "a": -0.049, "b": -0.036, "c": -0.034}, "volume_above_measured_percent": -2.4}, {"method": "r²SCAN", "program": "our DFT code", "values": {"volume": 10.79, "a": 4.511, "b": 5.738, "c": 5.002}, "minus_measured": {"volume": -0.2, "a": -0.056, "b": -0.006, "c": -0.024}, "volume_above_measured_percent": -1.8, "vCPU_hours": 0.44, "longest_run": "Our DFT code, r²SCAN single point (12 atoms, 252 k-points, spin-polarised, light settings): 41 s on 4 vCPUs (Intel Xeon)"}, {"method": "r²SCAN", "program": "VASP 6.6.1", "values": {"volume": 10.8, "a": 4.514, "b": 5.737, "c": 5.004}, "minus_measured": {"volume": -0.19, "a": -0.053, "b": -0.007, "c": -0.022}, "volume_above_measured_percent": -1.7}, {"method": "r²SCAN+D3", "program": "our DFT code", "values": {"volume": 10.64, "a": 4.489, "b": 5.713, "c": 4.979}, "minus_measured": {"volume": -0.35, "a": -0.078, "b": -0.031, "c": -0.047}, "volume_above_measured_percent": -3.2, "vCPU_hours": 0.4, "longest_run": "Our DFT code, r²SCAN+D3 single point (12 atoms, 252 k-points, spin-polarised, light settings): 53 s on 4 vCPUs (AMD EPYC)"}, {"method": "r²SCAN+D4", "program": "our DFT code", "values": {"volume": 10.72, "a": 4.501, "b": 5.725, "c": 4.992}, "minus_measured": {"volume": -0.27, "a": -0.066, "b": -0.019, "c": -0.034}, "volume_above_measured_percent": -2.4, "vCPU_hours": 0.37, "longest_run": "Our DFT code, r²SCAN+D4 single point (12 atoms, 252 k-points, spin-polarised, light settings): 46 s on 4 vCPUs (AMD EPYC)"}, {"method": "r²SCAN+rVV10", "program": "our DFT code", "values": {"volume": 10.73, "a": 4.502, "b": 5.729, "c": 4.993}, "minus_measured": {"volume": -0.26, "a": -0.065, "b": -0.015, "c": -0.033}, "volume_above_measured_percent": -2.3, "vCPU_hours": 0.39, "longest_run": "Our DFT code, r²SCAN+rVV10 single point (12 atoms, 252 k-points, light settings): 15 s on 4 vCPUs (AMD EPYC)"}, {"method": "SCAN", "program": "VASP 6.6.1", "values": {"volume": 10.71, "a": 4.495, "b": 5.728, "c": 4.991}, "minus_measured": {"volume": -0.28, "a": -0.072, "b": -0.016, "c": -0.035}, "volume_above_measured_percent": -2.5}], "hybrid functionals": [{"method": "B3LYP", "program": "our DFT code", "values": {"volume": 10.85, "a": 4.47, "b": 5.833, "c": 4.993}, "minus_measured": {"volume": -0.14, "a": -0.097, "b": 0.089, "c": -0.033}, "volume_above_measured_percent": -1.3, "vCPU_hours": 5.0, "longest_run": "Our DFT code, B3LYP relaxation (12 atoms, 108 k-points, 8 steps): 6.5 min on 16 vCPUs (AMD EPYC)"}, {"method": "HSE06", "program": "our DFT code", "values": {"volume": 10.53, "a": 4.443, "b": 5.763, "c": 4.936}, "minus_measured": {"volume": -0.46, "a": -0.124, "b": 0.019, "c": -0.09}, "volume_above_measured_percent": -4.1, "vCPU_hours": 3.2, "longest_run": "Our DFT code, HSE06 relaxation (12 atoms, 108 k-points, 7 steps): 5.5 min on 16 vCPUs (AMD EPYC)"}, {"method": "HSE06+D3", "program": "our DFT code", "values": {"volume": 10.15, "a": 4.391, "b": 5.688, "c": 4.877}, "minus_measured": {"volume": -0.84, "a": -0.176, "b": -0.056, "c": -0.149}, "volume_above_measured_percent": -7.6, "vCPU_hours": 3.3, "longest_run": "Our DFT code, HSE06+D3 relaxation (12 atoms, 108 k-points, 6 steps): 4.9 min on 16 vCPUs (AMD EPYC)"}, {"method": "HSEsol", "program": "our DFT code", "values": {"volume": 10.33, "a": 4.418, "b": 5.719, "c": 4.908}, "minus_measured": {"volume": -0.66, "a": -0.149, "b": -0.025, "c": -0.118}, "volume_above_measured_percent": -5.9, "vCPU_hours": 5.5, "longest_run": "Our DFT code, HSEsol relaxation (12 atoms, 108 k-points, 6 steps): 11 min on 16 vCPUs (Intel Xeon)"}, {"method": "PBE0", "program": "our DFT code", "values": {"volume": 10.52, "a": 4.44, "b": 5.764, "c": 4.931}, "minus_measured": {"volume": -0.47, "a": -0.127, "b": 0.02, "c": -0.095}, "volume_above_measured_percent": -4.3, "vCPU_hours": 5.3, "longest_run": "Our DFT code, PBE0 single point (12 atoms, 108 k-points, spin-polarised): 8.9 min on 16 vCPUs (AMD EPYC)"}, {"method": "r²SCAN0", "program": "our DFT code", "values": {"volume": 10.48, "a": 4.427, "b": 5.775, "c": 4.918}, "minus_measured": {"volume": -0.51, "a": -0.14, "b": 0.031, "c": -0.108}, "volume_above_measured_percent": -4.6, "vCPU_hours": 8.4, "longest_run": "Our DFT code, r²SCAN0 single point (12 atoms, 108 k-points, spin-polarised): 14 min on 16 vCPUs (AMD EPYC)"}, {"method": "r²SCANh", "program": "our DFT code", "values": {"volume": 10.65, "a": 4.464, "b": 5.766, "c": 4.963}, "minus_measured": {"volume": -0.34, "a": -0.103, "b": 0.022, "c": -0.063}, "volume_above_measured_percent": -3.1, "vCPU_hours": 6.3, "longest_run": "Our DFT code, r²SCANh relaxation (12 atoms, 108 k-points, 7 steps): 11 min on 16 vCPUs (Intel Xeon)"}]}, "without_a_value": [{"methods": ["PBE+U in our DFT code"], "why": "Our set-up doesn't run it: PBE+U's Hubbard U and elements' energies were fitted to oxides, and don't hold in an alloy."}]}